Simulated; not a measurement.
{"formula": "BaDy2CuO5", "space_group": "Pnma", "property": "cell", "units": {"volume": "Å³ per atom", "a": "Å", "b": "Å", "c": "Å"}, "notes": ["The measured volume is a single paper's, mostly at room temperature, and other papers' can differ from it by 1 or 2%.", "A calculated cell leaves out zero-point and thermal expansion, unless its method names them.", "The starting structure is a measured one from the Crystallography Open Database, with 36 atoms in the primitive cell.", "Our PAW files hold the 4f electrons of Dy in the core, as those of a trivalent ion, so its 4f moments and levels are left out unless a method treats that shell by name.", "The ground states with a U are in r²SCAN+U (U = 3 eV on Cu).", "Each ground state has the lowest of a few collinear magnetic orders, which needn't be the real crystal's.", "A method without structure_from relaxed the crystal itself. Its time sums all of its runs on this crystal, with any search of magnetic orders. A method with structure_from starts from that ground state, whose runs its time leaves out, and so does one with relaxed_again_from, which then relaxes the crystal by its own method. Runs on elements and free atoms, which many crystals share, are mostly left out too. Machines differ, so like runs' times can differ severalfold. K-points are counted before symmetry."], "measured": [{"quantity": "volume", "value": 13.81, "conditions": "at an unlisted temperature", "source": "Kan et al., Journal of the European Ceramic Society 21, 2593, 2001; COD 1526528"}, {"quantity": "a", "value": 12.248, "conditions": "at an unlisted temperature", "source": "Kan et al., Journal of the European Ceramic Society 21, 2593, 2001; COD 1526528"}, {"quantity": "b", "value": 5.66, "conditions": "at an unlisted temperature", "source": "Kan et al., Journal of the European Ceramic Society 21, 2593, 2001; COD 1526528"}, {"quantity": "c", "value": 7.173, "conditions": "at an unlisted temperature", "source": "Kan et al., Journal of the European Ceramic Society 21, 2593, 2001; COD 1526528"}], "calculated": {"the local density approximation": [{"method": "LDA", "program": "dft", "values": {"volume": 12.93, "a": 11.951, "b": 5.561, "c": 7.003}, "minus_measured": {"volume": -0.88, "a": -0.297, "b": -0.099, "c": -0.17}, "volume_above_measured_percent": -6.4, "magnetic_order": "antiferromagnetic", "vCPU_hours": 13, "longest_run": "LDA relaxation (36 atoms, 80 k-points, spin-polarised, 7 steps): 7.5 min on 16 vCPUs (Intel Xeon)"}], "GGAs": [{"method": "BLYP", "program": "dft", "values": {"volume": 14.61, "a": 12.367, "b": 5.764, "c": 7.38}, "minus_measured": {"volume": 0.8, "a": 0.119, "b": 0.104, "c": 0.207}, "volume_above_measured_percent": 5.8, "magnetic_order": "antiferromagnetic", "vCPU_hours": 8.6, "longest_run": "BLYP single point with band energies (72 atoms, 45 k-points, bands at 48 k-points, spin-polarised): 9.8 min on 16 vCPUs (Intel Xeon)"}, {"method": "PBE", "program": "dft", "values": {"volume": 14.01, "a": 12.233, "b": 5.696, "c": 7.236}, "minus_measured": {"volume": 0.2, "a": -0.015, "b": 0.036, "c": 0.063}, "volume_above_measured_percent": 1.4, "magnetic_order": "antiferromagnetic", "vCPU_hours": 10, "longest_run": "PBE single point with band energies (72 atoms, 48 k-points, bands at 45 k-points, spin-polarised): 8.8 min on 16 vCPUs (Intel Xeon)"}, {"method": "PBEsol", "program": "dft", "values": {"volume": 13.36, "a": 12.07, "b": 5.618, "c": 7.094}, "minus_measured": {"volume": -0.45, "a": -0.178, "b": -0.042, "c": -0.079}, "volume_above_measured_percent": -3.3, "magnetic_order": "antiferromagnetic", "vCPU_hours": 15, "longest_run": "PBEsol single point (72 atoms, 108 k-points, spin-polarised): 14 min on 16 vCPUs (Intel Xeon)"}, {"method": "revPBE", "program": "dft", "values": {"volume": 14.36, "a": 12.318, "b": 5.736, "c": 7.317}, "minus_measured": {"volume": 0.55, "a": 0.07, "b": 0.076, "c": 0.144}, "volume_above_measured_percent": 4.0, "magnetic_order": "antiferromagnetic", "vCPU_hours": 9.4, "longest_run": "revPBE single point with band energies (72 atoms, 45 k-points, bands at 48 k-points, spin-polarised): 7.7 min on 16 vCPUs (AMD EPYC)"}, {"method": "RPBE", "program": "dft", "values": {"volume": 14.5, "a": 12.35, "b": 5.752, "c": 7.347}, "minus_measured": {"volume": 0.69, "a": 0.102, "b": 0.092, "c": 0.174}, "volume_above_measured_percent": 5.0, "magnetic_order": "antiferromagnetic", "vCPU_hours": 9.7, "longest_run": "RPBE single point with band energies (72 atoms, 45 k-points, bands at 39 k-points, spin-polarised): 9.1 min on 16 vCPUs (Intel Xeon)"}], "GGAs with dispersion forces": [{"method": "PBE+D3", "program": "dft", "values": {"volume": 13.64, "a": 12.149, "b": 5.657, "c": 7.147}, "minus_measured": {"volume": -0.17, "a": -0.099, "b": -0.003, "c": -0.026}, "volume_above_measured_percent": -1.2, "magnetic_order": "antiferromagnetic", "vCPU_hours": 11, "longest_run": "PBE+D3 single point with band energies (72 atoms, 48 k-points, bands at 45 k-points, spin-polarised): 11 min on 16 vCPUs (Intel Xeon)"}, {"method": "revPBE+D3", "program": "dft", "values": {"volume": 13.66, "a": 12.156, "b": 5.663, "c": 7.144}, "minus_measured": {"volume": -0.15, "a": -0.092, "b": 0.003, "c": -0.029}, "volume_above_measured_percent": -1.1, "magnetic_order": "antiferromagnetic", "vCPU_hours": 10.0, "longest_run": "revPBE+D3 single point with band energies (72 atoms, 48 k-points, bands at 47 k-points, spin-polarised): 11 min on 16 vCPUs (Intel Xeon)"}], "meta-GGAs": [{"method": "r²SCAN", "program": "dft", "values": {"volume": 13.62, "a": 12.147, "b": 5.655, "c": 7.139}, "minus_measured": {"volume": -0.19, "a": -0.101, "b": -0.005, "c": -0.034}, "volume_above_measured_percent": -1.4, "magnetic_order": "antiferromagnetic", "vCPU_hours": 7.6, "longest_run": "r²SCAN single point with band energies (72 atoms, 48 k-points, bands at 34 k-points, spin-polarised): 7.6 min on 16 vCPUs (Intel Xeon)"}, {"method": "r²SCAN+D3", "program": "dft", "values": {"volume": 13.47, "a": 12.108, "b": 5.637, "c": 7.102}, "minus_measured": {"volume": -0.34, "a": -0.14, "b": -0.023, "c": -0.071}, "volume_above_measured_percent": -2.5, "magnetic_order": "antiferromagnetic", "vCPU_hours": 7.4, "longest_run": "r²SCAN+D3 single point with band energies (72 atoms, 48 k-points, bands at 55 k-points, spin-polarised): 7.5 min on 16 vCPUs (Intel Xeon)"}, {"method": "r²SCAN+D4", "program": "dft", "values": {"volume": 13.52, "a": 12.119, "b": 5.643, "c": 7.116}, "minus_measured": {"volume": -0.29, "a": -0.129, "b": -0.017, "c": -0.057}, "volume_above_measured_percent": -2.1, "magnetic_order": "antiferromagnetic", "vCPU_hours": 6.5, "longest_run": "r²SCAN+D4 single point with band energies (72 atoms, 48 k-points, bands at 34 k-points, spin-polarised): 5.7 min on 16 vCPUs (Intel Xeon)"}, {"method": "r²SCAN+rVV10", "program": "dft", "values": {"volume": 13.45, "a": 12.107, "b": 5.637, "c": 7.097}, "minus_measured": {"volume": -0.36, "a": -0.141, "b": -0.023, "c": -0.076}, "volume_above_measured_percent": -2.6, "magnetic_order": "antiferromagnetic", "vCPU_hours": 6.9, "longest_run": "r²SCAN+rVV10 single point with band energies (72 atoms, 48 k-points, bands at 34 k-points, spin-polarised): 4.7 min on 16 vCPUs (Intel Xeon)"}], "functionals with a Hubbard U": [{"method": "r²SCAN+U", "program": "dft", "values": {"volume": 13.64, "a": 12.157, "b": 5.659, "c": 7.138}, "minus_measured": {"volume": -0.17, "a": -0.091, "b": -0.001, "c": -0.035}, "volume_above_measured_percent": -1.3, "magnetic_order": "antiferromagnetic", "vCPU_hours": 6.7, "longest_run": "r²SCAN+U single point with band energies (72 atoms, 48 k-points, bands at 43 k-points, spin-polarised): 3.9 min on 16 vCPUs (AMD EPYC)"}], "hybrid functionals": [{"method": "B3LYP", "program": "dft", "values": {"volume": 14.14, "a": 12.261, "b": 5.707, "c": 7.273}, "minus_measured": {"volume": 0.33, "a": 0.013, "b": 0.047, "c": 0.1}, "volume_above_measured_percent": 2.3, "magnetic_order": "antiferromagnetic", "vCPU_hours": 50, "longest_run": "B3LYP single point with band energies (72 atoms, 4 k-points, bands at 3 k-points, spin-polarised): 27 min on 32 vCPUs (Intel Xeon)"}, {"method": "HSE06", "program": "dft", "values": {"volume": 13.62, "a": 12.139, "b": 5.648, "c": 7.153}, "minus_measured": {"volume": -0.19, "a": -0.109, "b": -0.012, "c": -0.02}, "volume_above_measured_percent": -1.4, "magnetic_order": "antiferromagnetic", "vCPU_hours": 34, "longest_run": "HSE06 relaxation (72 atoms, 3 k-points, spin-polarised, 6 steps): 17 min on 32 vCPUs (AMD EPYC)"}, {"method": "HSE06+D3", "program": "dft", "values": {"volume": 13.16, "a": 12.02, "b": 5.596, "c": 7.044}, "minus_measured": {"volume": -0.65, "a": -0.228, "b": -0.064, "c": -0.129}, "volume_above_measured_percent": -4.7, "magnetic_order": "antiferromagnetic", "vCPU_hours": 44, "longest_run": "HSE06+D3 relaxation (72 atoms, 3 k-points, spin-polarised, 7 steps): 32 min on 32 vCPUs (Intel Xeon)"}, {"method": "HSEsol", "program": "dft", "values": {"volume": 13.21, "a": 12.027, "b": 5.596, "c": 7.065}, "minus_measured": {"volume": -0.6, "a": -0.221, "b": -0.064, "c": -0.108}, "volume_above_measured_percent": -4.4, "magnetic_order": "antiferromagnetic", "vCPU_hours": 48, "longest_run": "HSEsol relaxation (36 atoms, 6 k-points, spin-polarised, 7 steps): 39 min on 16 vCPUs (Intel Xeon)"}, {"method": "PBE0", "program": "dft", "values": {"volume": 13.62, "a": 12.14, "b": 5.649, "c": 7.152}, "minus_measured": {"volume": -0.19, "a": -0.108, "b": -0.011, "c": -0.021}, "volume_above_measured_percent": -1.4, "magnetic_order": "antiferromagnetic", "vCPU_hours": 47, "longest_run": "PBE0 relaxation (72 atoms, 3 k-points, spin-polarised, 6 steps): 28 min on 32 vCPUs (Intel Xeon)"}, {"method": "r²SCAN0", "program": "dft", "values": {"volume": 13.45, "a": 12.104, "b": 5.632, "c": 7.1}, "minus_measured": {"volume": -0.36, "a": -0.144, "b": -0.028, "c": -0.073}, "volume_above_measured_percent": -2.7, "magnetic_order": "antiferromagnetic", "vCPU_hours": 51, "longest_run": "r²SCAN0 relaxation (72 atoms, 3 k-points, spin-polarised, 7 steps): 38 min on 32 vCPUs (AMD EPYC)"}, {"method": "r²SCANh", "program": "dft", "values": {"volume": 13.55, "a": 12.121, "b": 5.645, "c": 7.127}, "minus_measured": {"volume": -0.26, "a": -0.127, "b": -0.015, "c": -0.046}, "volume_above_measured_percent": -1.9, "magnetic_order": "antiferromagnetic", "vCPU_hours": 41, "longest_run": "r²SCANh relaxation (72 atoms, 3 k-points, spin-polarised, 5 steps): 28 min on 32 vCPUs (Intel Xeon)"}]}}